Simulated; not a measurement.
{"formula": "NbCr2", "space_group": "Fd-3m", "property": "cell", "units": {"volume": "Å³ per atom", "a": "Å"}, "notes": ["The measured volume is a single paper's, mostly at room temperature, and other papers' can differ from it by 1 or 2%.", "A calculated cell leaves out zero-point and thermal expansion, unless its method names them.", "The starting structure is a measured one from the Crystallography Open Database, with 6 atoms in the primitive cell.", "Each ground state has the lowest of a few collinear magnetic orders, which needn't be the real crystal's.", "A method without structure_from relaxed the crystal itself. Its time sums all of its runs on this crystal, with any search of magnetic orders. A method with structure_from starts from that ground state, whose runs its time leaves out, and so does one with relaxed_again_from, which then relaxes the crystal by its own method. Runs on elements and free atoms, which many crystals share, are mostly left out too. Machines differ, so like runs' times can differ severalfold. K-points are counted before symmetry."], "measured": [{"quantity": "volume", "value": 14.13, "conditions": "at an unlisted temperature", "source": "Izvestiya Akademii Nauk SSSR, Neorganicheskie Materialy 1, 2205, 1965; COD 1524739"}, {"quantity": "a", "value": 6.974, "conditions": "at an unlisted temperature", "source": "Izvestiya Akademii Nauk SSSR, Neorganicheskie Materialy 1, 2205, 1965; COD 1524739"}], "calculated": {"learned potentials": [{"method": "MACE-MPA-0 (a learned potential that was trained on PBE), at its own relaxed structure and not DFT's", "program": "UPET 0.3.1; MACE 0.3.16; ASE 3.30", "calculation": "a look by learned potentials", "values": {"volume": 14.08}, "minus_measured": {"volume": -0.05}, "vCPU_hours": 0.18, "longest_run": "The learned potentials MACE-MPA-0, PET-MAD, PET-OMat and PET-OMATPES, relaxation in each (24 atoms): 34 s on 4 vCPUs (AMD EPYC)", "time_is_shared_with": ["PET-OMATPES", "PET-OMat"]}, {"method": "PET-OMat (a learned potential that was trained on PBE), at its own relaxed structure and not DFT's", "program": "UPET 0.3.1; MACE 0.3.16; ASE 3.30", "calculation": "a look by learned potentials", "values": {"volume": 14.0}, "minus_measured": {"volume": -0.13}, "vCPU_hours": 0.18, "longest_run": "The learned potentials MACE-MPA-0, PET-MAD, PET-OMat and PET-OMATPES, relaxation in each (24 atoms): 34 s on 4 vCPUs (AMD EPYC)", "time_is_shared_with": ["PET-OMATPES", "MACE-MPA-0"]}, {"method": "PET-OMATPES (a learned potential that was trained on r²SCAN), at its own relaxed structure and not DFT's", "program": "UPET 0.3.1; MACE 0.3.16; ASE 3.30", "calculation": "a look by learned potentials", "values": {"volume": 13.86}, "minus_measured": {"volume": -0.27}, "vCPU_hours": 0.18, "longest_run": "The learned potentials MACE-MPA-0, PET-MAD, PET-OMat and PET-OMATPES, relaxation in each (24 atoms): 34 s on 4 vCPUs (AMD EPYC)", "time_is_shared_with": ["PET-OMat", "MACE-MPA-0"]}], "the local density approximation": [{"method": "LDA", "program": "our DFT code", "values": {"volume": 13.19, "a": 6.815}, "minus_measured": {"volume": -0.94, "a": -0.159}, "volume_above_measured_percent": -6.7, "magnetic_order": "none", "vCPU_hours": 0.36, "longest_run": "Our DFT code, LDA single point (12 atoms, 256 k-points, spin-polarised, light settings): 43 s on 4 vCPUs (Intel Xeon)"}], "GGAs": [{"method": "AM05", "program": "VASP 6.6.1", "values": {"volume": 13.48, "a": 6.865}, "minus_measured": {"volume": -0.65, "a": -0.109}, "volume_above_measured_percent": -4.6, "magnetic_order": "none"}, {"method": "BLYP", "program": "our DFT code", "values": {"volume": 14.41, "a": 7.019}, "minus_measured": {"volume": 0.28, "a": 0.045}, "volume_above_measured_percent": 2.0, "magnetic_order": "none", "vCPU_hours": 0.39, "longest_run": "Our DFT code, BLYP single point (12 atoms, 256 k-points, spin-polarised, light settings): 70 s on 4 vCPUs (Intel Xeon)"}, {"method": "PBE", "program": "VASP 6.6.1", "values": {"volume": 13.98, "a": 6.949}, "minus_measured": {"volume": -0.15, "a": -0.025}, "volume_above_measured_percent": -1.1, "magnetic_order": "none"}, {"method": "PBE", "program": "our DFT code", "values": {"volume": 13.96, "a": 6.946}, "minus_measured": {"volume": -0.17, "a": -0.028}, "volume_above_measured_percent": -1.2, "magnetic_order": "none", "vCPU_hours": 0.44, "longest_run": "Our DFT code, PBE single point (12 atoms, 256 k-points, spin-polarised, light settings): 60 s on 4 vCPUs (Intel Xeon)"}, {"method": "PBEsol", "program": "our DFT code", "values": {"volume": 13.51, "a": 6.87}, "minus_measured": {"volume": -0.62, "a": -0.104}, "volume_above_measured_percent": -4.4, "magnetic_order": "none", "vCPU_hours": 0.31, "longest_run": "Our DFT code, PBEsol single point (12 atoms, 216 k-points, spin-polarised, light settings): 47 s on 4 vCPUs (Intel Xeon)"}, {"method": "PBEsol", "program": "VASP 6.6.1", "values": {"volume": 13.52, "a": 6.872}, "minus_measured": {"volume": -0.61, "a": -0.102}, "volume_above_measured_percent": -4.3, "magnetic_order": "none"}, {"method": "revPBE", "program": "our DFT code", "values": {"volume": 14.14, "a": 6.976}, "minus_measured": {"volume": 0.01, "a": 0.002}, "volume_above_measured_percent": 0.1, "magnetic_order": "none", "vCPU_hours": 0.45, "longest_run": "Our DFT code, revPBE single point (12 atoms, 216 k-points, spin-polarised, light settings): 66 s on 4 vCPUs (Intel Xeon)"}, {"method": "RPBE", "program": "our DFT code", "values": {"volume": 14.22, "a": 6.988}, "minus_measured": {"volume": 0.09, "a": 0.014}, "volume_above_measured_percent": 0.6, "magnetic_order": "none", "vCPU_hours": 0.48, "longest_run": "Our DFT code, RPBE single point (12 atoms, 256 k-points, spin-polarised, light settings): 65 s on 4 vCPUs (Intel Xeon)"}], "GGAs with dispersion forces": [{"method": "BEEF-vdW", "program": "VASP 6.6.1", "values": {"volume": 14.03, "a": 6.957}, "minus_measured": {"volume": -0.1, "a": -0.017}, "volume_above_measured_percent": -0.7, "magnetic_order": "none"}, {"method": "optB86b-vdW", "program": "VASP 6.6.1", "values": {"volume": 13.7, "a": 6.902}, "minus_measured": {"volume": -0.43, "a": -0.072}, "volume_above_measured_percent": -3.1, "magnetic_order": "none"}, {"method": "optB88-vdW", "program": "VASP 6.6.1", "values": {"volume": 13.87, "a": 6.93}, "minus_measured": {"volume": -0.26, "a": -0.044}, "volume_above_measured_percent": -1.9, "magnetic_order": "none"}, {"method": "PBE+D3", "program": "our DFT code", "values": {"volume": 13.55, "a": 6.878}, "minus_measured": {"volume": -0.58, "a": -0.096}, "volume_above_measured_percent": -4.1, "magnetic_order": "none", "vCPU_hours": 0.42, "longest_run": "Our DFT code, PBE+D3 single point (12 atoms, 216 k-points, spin-polarised, light settings): 60 s on 4 vCPUs (Intel Xeon)"}, {"method": "rev-vdW-DF2", "program": "VASP 6.6.1", "values": {"volume": 13.72, "a": 6.906}, "minus_measured": {"volume": -0.41, "a": -0.068}, "volume_above_measured_percent": -2.9, "magnetic_order": "none"}, {"method": "revPBE+D3", "program": "our DFT code", "values": {"volume": 13.37, "a": 6.846}, "minus_measured": {"volume": -0.76, "a": -0.128}, "volume_above_measured_percent": -5.4, "magnetic_order": "none", "vCPU_hours": 0.32, "longest_run": "Our DFT code, revPBE+D3 single point (12 atoms, 256 k-points, spin-polarised, light settings): 51 s on 4 vCPUs (Intel Xeon)"}, {"method": "rVV10", "program": "VASP 6.6.1", "values": {"volume": 14.18, "a": 6.982}, "minus_measured": {"volume": 0.05, "a": 0.008}, "volume_above_measured_percent": 0.4, "magnetic_order": "none"}, {"method": "vdW-DF-cx", "program": "VASP 6.6.1", "values": {"volume": 13.56, "a": 6.878}, "minus_measured": {"volume": -0.57, "a": -0.096}, "volume_above_measured_percent": -4.1, "magnetic_order": "none"}, {"method": "vdW-DF2", "program": "VASP 6.6.1", "values": {"volume": 14.68, "a": 7.063}, "minus_measured": {"volume": 0.55, "a": 0.089}, "volume_above_measured_percent": 3.9, "magnetic_order": "none"}, {"method": "vdW-DF3-opt2", "program": "VASP 6.6.1", "values": {"volume": 13.68, "a": 6.899}, "minus_measured": {"volume": -0.45, "a": -0.075}, "volume_above_measured_percent": -3.2, "magnetic_order": "none"}], "meta-GGAs": [{"method": "LAK", "program": "VASP 6.6.1", "values": {"volume": 15.65, "a": 7.215}, "minus_measured": {"volume": 1.52, "a": 0.241}, "volume_above_measured_percent": 10.7, "magnetic_order": "antiferromagnetic"}, {"method": "MS2", "program": "VASP 6.6.1", "values": {"volume": 13.67, "a": 6.897}, "minus_measured": {"volume": -0.46, "a": -0.077}, "volume_above_measured_percent": -3.3, "magnetic_order": "none"}, {"method": "revTPSS", "program": "VASP 6.6.1", "values": {"volume": 13.63, "a": 6.89}, "minus_measured": {"volume": -0.5, "a": -0.084}, "volume_above_measured_percent": -3.6, "magnetic_order": "none"}, {"method": "r²SCAN", "program": "our DFT code", "values": {"volume": 13.77, "a": 6.914}, "minus_measured": {"volume": -0.36, "a": -0.06}, "volume_above_measured_percent": -2.6, "magnetic_order": "none", "vCPU_hours": 1.8, "longest_run": "Our DFT code, r²SCAN relaxation (12 atoms, 192 k-points, spin-polarised, 10 steps): 91 s on 16 vCPUs (AMD EPYC)"}, {"method": "r²SCAN", "program": "VASP 6.6.1", "values": {"volume": 13.79, "a": 6.917}, "minus_measured": {"volume": -0.34, "a": -0.057}, "volume_above_measured_percent": -2.4, "magnetic_order": "none"}, {"method": "r²SCAN", "program": "ABINIT 10.8.3", "values": {"volume": 13.75, "a": 6.911}, "minus_measured": {"volume": -0.38, "a": -0.063}, "volume_above_measured_percent": -2.7, "magnetic_order": "none"}, {"method": "r²SCAN+D3", "program": "our DFT code", "values": {"volume": 13.59, "a": 6.884}, "minus_measured": {"volume": -0.54, "a": -0.09}, "volume_above_measured_percent": -3.8, "magnetic_order": "none", "vCPU_hours": 2.0, "longest_run": "Our DFT code, r²SCAN+D3 single point (12 atoms, 256 k-points, spin-polarised, light settings): 2.1 min on 4 vCPUs (Intel Xeon)"}, {"method": "r²SCAN+D4", "program": "our DFT code", "values": {"volume": 13.69, "a": 6.901}, "minus_measured": {"volume": -0.44, "a": -0.073}, "volume_above_measured_percent": -3.1, "magnetic_order": "none", "vCPU_hours": 2.3, "longest_run": "Our DFT code, r²SCAN+D4 relaxation (12 atoms, 192 k-points, spin-polarised, 10 steps): 1.9 min on 16 vCPUs (AMD EPYC)"}, {"method": "r²SCAN+rVV10", "program": "our DFT code", "values": {"volume": 13.68, "a": 6.898}, "minus_measured": {"volume": -0.45, "a": -0.076}, "volume_above_measured_percent": -3.2, "magnetic_order": "none", "vCPU_hours": 5.5, "longest_run": "Our DFT code, r²SCAN+rVV10 relaxation (12 atoms, 192 k-points, spin-polarised, 10 steps): 6.7 min on 16 vCPUs (AMD EPYC)"}, {"method": "r²SCAN-L", "program": "VASP 6.6.1", "values": {"volume": 13.88, "a": 6.932}, "minus_measured": {"volume": -0.25, "a": -0.042}, "volume_above_measured_percent": -1.8, "magnetic_order": "none"}, {"method": "SCAN", "program": "VASP 6.6.1", "values": {"volume": 13.66, "a": 6.896}, "minus_measured": {"volume": -0.47, "a": -0.078}, "volume_above_measured_percent": -3.3, "magnetic_order": "none"}], "hybrid functionals": [{"method": "B3LYP", "program": "our DFT code", "values": {"volume": 13.9, "a": 6.936}, "minus_measured": {"volume": -0.23, "a": -0.038}, "volume_above_measured_percent": -1.6, "magnetic_order": "none", "vCPU_hours": 2.6, "longest_run": "Our DFT code, r²SCAN relaxation (12 atoms, 192 k-points, spin-polarised, 10 steps): 91 s on 16 vCPUs (AMD EPYC)"}, {"method": "HSE06", "program": "our DFT code", "values": {"volume": 13.51, "a": 6.87}, "minus_measured": {"volume": -0.62, "a": -0.104}, "volume_above_measured_percent": -4.4, "magnetic_order": "ferromagnetic, too faint to trust", "vCPU_hours": 3.0, "longest_run": "Our DFT code, HSE06 relaxation (6 atoms, 5×5×5 k-mesh, spin-polarised, 4 steps): 2.0 min on 16 vCPUs (Intel Xeon)"}, {"method": "HSE06+D3", "program": "our DFT code", "values": {"volume": 13.03, "a": 6.788}, "minus_measured": {"volume": -1.1, "a": -0.186}, "volume_above_measured_percent": -7.8, "magnetic_order": "ferromagnetic, too faint to trust", "vCPU_hours": 6.7, "longest_run": "Our DFT code, r²SCAN+rVV10 relaxation (12 atoms, 192 k-points, spin-polarised, 10 steps): 6.7 min on 16 vCPUs (AMD EPYC)"}, {"method": "HSEsol", "program": "our DFT code", "values": {"volume": 13.23, "a": 6.822}, "minus_measured": {"volume": -0.9, "a": -0.152}, "volume_above_measured_percent": -6.4, "magnetic_order": "ferromagnetic, too faint to trust", "vCPU_hours": 3.2, "longest_run": "Our DFT code, HSEsol relaxation (6 atoms, 5×5×5 k-mesh, spin-polarised, 5 steps): 1.7 min on 16 vCPUs (AMD EPYC)"}, {"method": "PBE0", "program": "our DFT code", "values": {"volume": 13.51, "a": 6.87}, "minus_measured": {"volume": -0.62, "a": -0.104}, "volume_above_measured_percent": -4.4, "magnetic_order": "none", "vCPU_hours": 2.5, "longest_run": "Our DFT code, r²SCAN relaxation (12 atoms, 192 k-points, spin-polarised, 10 steps): 91 s on 16 vCPUs (AMD EPYC)"}, {"method": "r²SCAN0", "program": "our DFT code", "values": {"volume": 16.18, "a": 7.296}, "minus_measured": {"volume": 2.05, "a": 0.322}, "volume_above_measured_percent": 14.5, "magnetic_order": "ferrimagnetic", "vCPU_hours": 3.9, "longest_run": "Our DFT code, r²SCAN single point (6 atoms, 1,024 k-points, spin-polarised): 3.6 min on 4 vCPUs (Intel Xeon)"}, {"method": "r²SCANh", "program": "our DFT code", "values": {"volume": 13.63, "a": 6.89}, "minus_measured": {"volume": -0.5, "a": -0.084}, "volume_above_measured_percent": -3.6, "magnetic_order": "ferromagnetic, too faint to trust", "vCPU_hours": 3.0, "longest_run": "Our DFT code, r²SCAN relaxation (12 atoms, 192 k-points, spin-polarised, 10 steps): 91 s on 16 vCPUs (AMD EPYC)"}]}, "without_a_value": [{"methods": ["PBE+U in our DFT code"], "why": "Our set-up doesn't run it: PBE+U's Hubbard U and elements' energies were fitted to oxides, and don't hold in an alloy."}, {"methods": ["OFR2 in VASP"], "why": "It gave no result. The electrons did not reach self-consistency."}]}